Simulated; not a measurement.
{"formula": "FeCO3", "space_group": "R-3c", "property": "heat capacity and entropy", "units": {"heat capacity": "J/(K·mol of atoms)", "standard entropy": "J/(K·mol of atoms)"}, "notes": ["A measured heat capacity is at constant pressure, and so tends to lie above one at constant volume. It also includes any share of the spins and of the conduction electrons.", "A measured entropy includes any share of the spins and of the conduction electrons, and what expansion adds, which a value at a fixed volume leaves out.", "The starting structure is a measured one from the Crystallography Open Database, with 10 atoms in the primitive cell.", "The ground states with a U are in r²SCAN+U (U = 2.5 eV on Fe).", "Each ground state has the lowest of a few collinear magnetic orders, which needn't be the real crystal's.", "A method without structure_from relaxed the crystal itself. Its time sums all of its runs on this crystal, with any search of magnetic orders. A method with structure_from starts from that ground state, whose runs its time leaves out, and so does one with relaxed_again_from, which then relaxes the crystal by its own method. Runs on elements and free atoms, which many crystals share, are mostly left out too. Machines differ, so like runs' times can differ severalfold. K-points are counted before symmetry."], "measured": [{"quantity": "heat capacity", "value": 16.45, "conditions": "at 298 K", "source": "assessed by Robie and Hemingway, U.S. Geological Survey Bulletin 2131, 1995"}, {"quantity": "standard entropy", "value": 19.1, "conditions": "at 298.15 K", "source": "assessed by Robie and Hemingway, U.S. Geological Survey Bulletin 2131, 1995"}], "calculated": {"learned potentials": [{"method": "PET-OMat, quasi-harmonic to first order, at constant pressure, on a structure that the potential relaxed and DFT didn't, at 300 K", "program": "the learned potential PET-OMat", "relaxed_again_from": "r²SCAN+U", "calculation": "quasi-harmonic phonons in a learned potential", "values": {"heat capacity": 16.5}, "minus_measured": {"heat capacity": 0.1}, "vCPU_hours": 0.063, "longest_run": "The learned potential PET-OMat, relaxation, and quasi-harmonic phonons in supercells (10-atom unit cell): 45 s on 4 vCPUs (Intel Xeon)", "notes_on_the_results": {"notes": ["Its relaxed structure has space group C2/c."]}}], "GGAs": [{"method": "PBEsol, quasi-harmonic to first order, at constant pressure, with the electrons' part, if any, at 300 K, on the crystal relaxed again in that", "program": "The DFT code; the learned potential PET-OMat", "relaxed_again_from": "r²SCAN+U", "calculation": "quasi-harmonic phonons", "magnetic_order_of_its_ground_state": "antiferromagnetic", "notes": ["Learned potentials only chose its wavevectors and screened its stability."], "values": {"heat capacity": 16.8}, "minus_measured": {"heat capacity": 0.4}, "vCPU_hours": 16, "longest_run": "PBEsol single point (20 atoms, 336 k-points, spin-polarised): 4.2 min on 16 vCPUs (Intel Xeon)", "notes_on_the_results": {"notes": ["Its relaxed structure has space group C2/c."]}}], "functionals with a Hubbard U": [{"method": "r²SCAN+U, quasi-harmonic to first order, at constant pressure, with the electrons' part, if any, at 300 K", "program": "The DFT code; the learned potential PET-OMat", "structure_from": "r²SCAN+U", "calculation": "quasi-harmonic phonons", "magnetic_order_of_its_ground_state": "antiferromagnetic", "notes": ["Learned potentials only chose its wavevectors and screened its stability."], "caution": "Some of these results are doubtful; see the notes after them.", "values": {"heat capacity": 15.9}, "minus_measured": {"heat capacity": -0.5}, "vCPU_hours": 79, "longest_run": "r²SCAN+U single point (40 atoms, 50 k-points, spin-polarised): 8.4 min on 16 vCPUs (Intel Xeon)", "notes_on_the_results": {"notes": ["Its relaxed structure has space group C2/c.", "At 100 K these wavevectors give 5.4, which may be far off, since they stand poorly for the lowest modes."]}}]}, "without_a_value": [{"methods": ["quasi-harmonic phonons in a learned potential (potential: PET-MAD)"], "why": "Our set-up doesn't run it: PET-MAD learned from calculations without spin."}, {"methods": ["quasi-harmonic phonons in a learned potential (potential: PET-OMAD)"], "why": "Our set-up doesn't run it: PET-OMAD learned from calculations without spin."}]}